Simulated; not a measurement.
{"formula": "PdSn2", "space_group": "I4_1/acd", "property": "Sommerfeld coefficient", "units": {"Sommerfeld coefficient": "mJ/(mol K²)"}, "notes": ["A measured coefficient includes the enhancement of the electrons' mass by phonons and by spin fluctuations.", "The measured volume is a single paper's, mostly at room temperature, and other papers' can differ from it by 1 or 2%.", "A value from a ground state's bands leaves out spin–orbit coupling.", "The starting structure is a measured one from the Crystallography Open Database, with 24 atoms in the primitive cell.", "A method without structure_from relaxed the crystal itself. Its time sums all of its runs on this crystal, with any search of magnetic orders. A method with structure_from starts from that ground state, whose runs its time leaves out, and so does one with relaxed_again_from, which then relaxes the crystal by its own method. Runs on elements and free atoms, which many crystals share, are mostly left out too. Machines differ, so like runs' times can differ severalfold. K-points are counted before symmetry."], "measured": [{"quantity": "Sommerfeld coefficient", "value": 5.14, "conditions": "at low temperatures, from the heat capacity, on a single crystal", "source": "Sharma and Awana, arXiv:2207.02579, 2022"}], "calculated": {"the local density approximation": [{"method": "LDA's bands alone, averaged over about 0.1 eV", "program": "our DFT code", "values": {"Sommerfeld coefficient": 2.57}, "minus_measured": {"Sommerfeld coefficient": -2.57}, "volume_above_measured_percent": -2.6, "vCPU_hours": 0.32, "longest_run": "Our DFT code, LDA single point (24 atoms, 25 k-points, spin-polarised): 28 s on 4 vCPUs (AMD EPYC)"}], "GGAs": [{"method": "AM05's bands alone, averaged over about 0.1 eV", "program": "VASP 6.6.1", "values": {"Sommerfeld coefficient": 2.68}, "minus_measured": {"Sommerfeld coefficient": -2.46}, "volume_above_measured_percent": -0.1}, {"method": "BLYP's bands alone, averaged over about 0.1 eV", "program": "our DFT code", "values": {"Sommerfeld coefficient": 2.99}, "minus_measured": {"Sommerfeld coefficient": -2.15}, "volume_above_measured_percent": 13.8, "vCPU_hours": 0.54, "longest_run": "Our DFT code, BLYP single point (24 atoms, 25 k-points, spin-polarised): 35 s on 4 vCPUs (AMD EPYC)"}, {"method": "PBE's bands alone, averaged over about 0.1 eV", "program": "VASP 6.6.1", "values": {"Sommerfeld coefficient": 2.8}, "minus_measured": {"Sommerfeld coefficient": -2.34}, "volume_above_measured_percent": 5.4}, {"method": "PBE's bands alone, averaged over about 0.1 eV", "program": "our DFT code", "values": {"Sommerfeld coefficient": 2.67}, "minus_measured": {"Sommerfeld coefficient": -2.47}, "volume_above_measured_percent": 5.2, "vCPU_hours": 0.37, "longest_run": "Our DFT code, PBE single point (24 atoms, 25 k-points, spin-polarised): 34 s on 4 vCPUs (AMD EPYC)"}, {"method": "PBEsol's bands alone, averaged over about 0.1 eV", "program": "our DFT code", "values": {"Sommerfeld coefficient": 2.56}, "minus_measured": {"Sommerfeld coefficient": -2.58}, "volume_above_measured_percent": 0.0, "vCPU_hours": 0.41, "longest_run": "Our DFT code, PBEsol single point with band energies (24 atoms, 100 k-points, bands at 58 k-points): 34 s on 16 vCPUs (AMD EPYC)"}, {"method": "PBEsol's bands alone, averaged over about 0.1 eV", "program": "VASP 6.6.1", "values": {"Sommerfeld coefficient": 2.69}, "minus_measured": {"Sommerfeld coefficient": -2.45}, "volume_above_measured_percent": 0.1}, {"method": "revPBE's bands alone, averaged over about 0.1 eV", "program": "our DFT code", "values": {"Sommerfeld coefficient": 2.71}, "minus_measured": {"Sommerfeld coefficient": -2.43}, "volume_above_measured_percent": 7.3, "vCPU_hours": 0.38, "longest_run": "Our DFT code, revPBE single point (24 atoms, 25 k-points, spin-polarised): 37 s on 4 vCPUs (AMD EPYC)"}, {"method": "RPBE's bands alone, averaged over about 0.1 eV", "program": "our DFT code", "values": {"Sommerfeld coefficient": 2.73}, "minus_measured": {"Sommerfeld coefficient": -2.41}, "volume_above_measured_percent": 8.1, "vCPU_hours": 0.38, "longest_run": "Our DFT code, RPBE single point (24 atoms, 64 k-points, spin-polarised, light settings): 32 s on 4 vCPUs (AMD EPYC)"}], "GGAs with dispersion forces": [{"method": "BEEF-vdW's bands alone, averaged over about 0.1 eV", "program": "VASP 6.6.1", "values": {"Sommerfeld coefficient": 2.86}, "minus_measured": {"Sommerfeld coefficient": -2.28}, "volume_above_measured_percent": 8.4}, {"method": "optB86b-vdW's bands alone, averaged over about 0.1 eV", "program": "VASP 6.6.1", "values": {"Sommerfeld coefficient": 2.74}, "minus_measured": {"Sommerfeld coefficient": -2.4}, "volume_above_measured_percent": 2.8}, {"method": "optB88-vdW's bands alone, averaged over about 0.1 eV", "program": "VASP 6.6.1", "values": {"Sommerfeld coefficient": 2.8}, "minus_measured": {"Sommerfeld coefficient": -2.34}, "volume_above_measured_percent": 5.5}, {"method": "PBE+D3's bands alone, averaged over about 0.1 eV", "program": "our DFT code", "values": {"Sommerfeld coefficient": 2.58}, "minus_measured": {"Sommerfeld coefficient": -2.56}, "volume_above_measured_percent": 1.1, "vCPU_hours": 0.38, "longest_run": "Our DFT code, PBE+D3 single point (24 atoms, 25 k-points, spin-polarised): 35 s on 4 vCPUs (AMD EPYC)"}, {"method": "rev-vdW-DF2's bands alone, averaged over about 0.1 eV", "program": "VASP 6.6.1", "values": {"Sommerfeld coefficient": 2.76}, "minus_measured": {"Sommerfeld coefficient": -2.38}, "volume_above_measured_percent": 3.4}, {"method": "revPBE+D3's bands alone, averaged over about 0.1 eV", "program": "our DFT code", "values": {"Sommerfeld coefficient": 2.53}, "minus_measured": {"Sommerfeld coefficient": -2.61}, "volume_above_measured_percent": -0.6, "vCPU_hours": 0.37, "longest_run": "Our DFT code, revPBE+D3 single point (24 atoms, 25 k-points, spin-polarised): 36 s on 4 vCPUs (AMD EPYC)"}, {"method": "rVV10's bands alone, averaged over about 0.1 eV", "program": "VASP 6.6.1", "values": {"Sommerfeld coefficient": 2.86}, "minus_measured": {"Sommerfeld coefficient": -2.28}, "volume_above_measured_percent": 8.7}, {"method": "vdW-DF-cx's bands alone, averaged over about 0.1 eV", "program": "VASP 6.6.1", "values": {"Sommerfeld coefficient": 2.7}, "minus_measured": {"Sommerfeld coefficient": -2.44}, "volume_above_measured_percent": 0.9}, {"method": "vdW-DF2's bands alone, averaged over about 0.1 eV", "program": "VASP 6.6.1", "values": {"Sommerfeld coefficient": 3.1}, "minus_measured": {"Sommerfeld coefficient": -2.04}, "volume_above_measured_percent": 19.2}, {"method": "vdW-DF3-opt2's bands alone, averaged over about 0.1 eV", "program": "VASP 6.6.1", "values": {"Sommerfeld coefficient": 2.75}, "minus_measured": {"Sommerfeld coefficient": -2.39}, "volume_above_measured_percent": 3.0}], "meta-GGAs": [{"method": "LAK's bands alone, averaged over about 0.1 eV", "program": "VASP 6.6.1", "values": {"Sommerfeld coefficient": 2.77}, "minus_measured": {"Sommerfeld coefficient": -2.37}, "volume_above_measured_percent": 10.0}, {"method": "MS2's bands alone, averaged over about 0.1 eV", "program": "VASP 6.6.1", "values": {"Sommerfeld coefficient": 2.66}, "minus_measured": {"Sommerfeld coefficient": -2.48}, "volume_above_measured_percent": -0.1}, {"method": "OFR2's bands alone, averaged over about 0.1 eV", "program": "VASP 6.6.1", "values": {"Sommerfeld coefficient": 2.71}, "minus_measured": {"Sommerfeld coefficient": -2.43}, "volume_above_measured_percent": 0.4}, {"method": "r²SCAN's bands alone, averaged over about 0.1 eV", "program": "our DFT code", "values": {"Sommerfeld coefficient": 2.44}, "minus_measured": {"Sommerfeld coefficient": -2.7}, "volume_above_measured_percent": 2.1, "vCPU_hours": 0.51, "longest_run": "Our DFT code, r²SCAN single point (24 atoms, 25 k-points, spin-polarised): 34 s on 4 vCPUs (Intel Xeon)"}, {"method": "r²SCAN's bands alone, averaged over about 0.1 eV", "program": "VASP 6.6.1", "values": {"Sommerfeld coefficient": 2.6}, "minus_measured": {"Sommerfeld coefficient": -2.54}, "volume_above_measured_percent": 2.5}, {"method": "r²SCAN's bands alone, averaged over about 0.1 eV", "program": "ABINIT 10.8.3", "values": {"Sommerfeld coefficient": 2.6}, "minus_measured": {"Sommerfeld coefficient": -2.54}, "volume_above_measured_percent": 2.8}, {"method": "r²SCAN+D3's bands alone, averaged over about 0.1 eV", "program": "our DFT code", "values": {"Sommerfeld coefficient": 2.39}, "minus_measured": {"Sommerfeld coefficient": -2.75}, "volume_above_measured_percent": 0.3, "vCPU_hours": 0.48, "longest_run": "Our DFT code, r²SCAN+D3 single point (24 atoms, 25 k-points, spin-polarised): 43 s on 4 vCPUs (AMD EPYC)"}, {"method": "r²SCAN+D4's bands alone, averaged over about 0.1 eV", "program": "our DFT code", "values": {"Sommerfeld coefficient": 2.41}, "minus_measured": {"Sommerfeld coefficient": -2.73}, "volume_above_measured_percent": 1.0, "vCPU_hours": 0.37, "longest_run": "Our DFT code, r²SCAN+D4 single point (24 atoms, 25 k-points, spin-polarised): 36 s on 4 vCPUs (AMD EPYC)"}, {"method": "r²SCAN+rVV10's bands alone, averaged over about 0.1 eV", "program": "our DFT code", "values": {"Sommerfeld coefficient": 2.4}, "minus_measured": {"Sommerfeld coefficient": -2.74}, "volume_above_measured_percent": 0.7, "vCPU_hours": 0.4, "H100_GPU_hours": 0.0011, "longest_run": "Our DFT code, r²SCAN+rVV10 single point with density of states (24 atoms, 75 k-points, 600-point k-mesh for the density of states): 1.7 min on 4 vCPUs (Intel Xeon Platinum 8488C)"}]}, "without_a_value": [{"methods": ["SCAN in VASP"], "why": "It gave no result. It was stopped before it finished."}, {"methods": ["revTPSS in VASP"], "why": "Our set-up doesn't run it."}, {"methods": ["r²SCAN-L in VASP"], "why": "Our set-up doesn't run it."}]}